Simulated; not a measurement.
{"formula": "Hg7InS6Cl5", "space_group": "P-1", "property": "cell", "units": {"volume": "Å³ per atom", "a": "Å", "b": "Å", "c": "Å", "α": "degrees", "β": "degrees", "γ": "degrees"}, "notes": ["The measured volume is a single paper's, mostly at room temperature, and other papers' can differ from it by 1 or 2%.", "A calculated cell leaves out zero-point and thermal expansion, unless its method names them.", "The starting structure is a measured one from the Crystallography Open Database, with 38 atoms in the primitive cell.", "The measured cell has been carried to the calculated one's setting, which needn't be its paper's.", "A method without structure_from relaxed the crystal itself. Its time sums all of its runs on this crystal, with any search of magnetic orders. A method with structure_from starts from that ground state, whose runs its time leaves out, and so does one with relaxed_again_from, which then relaxes the crystal by its own method. Runs on elements and free atoms, which many crystals share, are mostly left out too. Machines differ, so like runs' times can differ severalfold. K-points are counted before symmetry."], "caution": "Some of these results are doubtful; see the notes after them.", "measured": [{"quantity": "volume", "value": 25.02, "conditions": "at an unlisted temperature", "source": "Liu et al., Inorganic Chemistry, 2012; COD 4328966"}, {"quantity": "a", "value": 7.374, "conditions": "at an unlisted temperature", "source": "Liu et al., Inorganic Chemistry, 2012; COD 4328966"}, {"quantity": "b", "value": 10.452, "conditions": "at an unlisted temperature", "source": "Liu et al., Inorganic Chemistry, 2012; COD 4328966"}, {"quantity": "c", "value": 13.752, "conditions": "at an unlisted temperature", "source": "Liu et al., Inorganic Chemistry, 2012; COD 4328966"}, {"quantity": "α", "value": 109.41, "conditions": "at an unlisted temperature", "source": "Liu et al., Inorganic Chemistry, 2012; COD 4328966"}, {"quantity": "β", "value": 105.26, "conditions": "at an unlisted temperature", "source": "Liu et al., Inorganic Chemistry, 2012; COD 4328966"}, {"quantity": "γ", "value": 93.75, "conditions": "at an unlisted temperature", "source": "Liu et al., Inorganic Chemistry, 2012; COD 4328966"}], "calculated": {"the local density approximation": [{"method": "LDA", "program": "our DFT code", "values": {"volume": 23.68, "a": 7.243, "b": 10.139, "c": 13.481, "α": 108.25, "β": 104.08, "γ": 94.27}, "minus_measured": {"volume": -1.34, "a": -0.131, "b": -0.313, "c": -0.271, "α": -1.16, "β": -1.18, "γ": 0.52}, "volume_above_measured_percent": -5.4, "vCPU_hours": 0.91, "longest_run": "Our DFT code, LDA relaxation (38 atoms, 12 k-points, 10 steps): 86 s on 16 vCPUs (Intel Xeon)"}], "GGAs": [{"method": "AM05", "program": "VASP 6.6.1", "values": {"volume": 27.03, "a": 7.547, "b": 10.965, "c": 14.009, "α": 110.67, "β": 107.21, "γ": 90.71}, "minus_measured": {"volume": 2.01, "a": 0.173, "b": 0.513, "c": 0.257, "α": 1.26, "β": 1.95, "γ": -3.04}, "volume_above_measured_percent": 8.0}, {"method": "BLYP", "program": "our DFT code", "caution": "Some of these results are doubtful; see the notes after them.", "values": {"volume": 31.81}, "minus_measured": {"volume": 6.79}, "volume_above_measured_percent": 27.1, "vCPU_hours": 1.4, "longest_run": "Our DFT code, BLYP relaxation (38 atoms, 12 k-points, 12 steps): 2.8 min on 16 vCPUs (Intel Xeon)"}, {"method": "PBE", "program": "VASP 6.6.1", "values": {"volume": 28.27, "a": 7.686, "b": 11.1, "c": 14.226, "α": 110.76, "β": 107.31, "γ": 90.69}, "minus_measured": {"volume": 3.25, "a": 0.312, "b": 0.648, "c": 0.474, "α": 1.35, "β": 2.05, "γ": -3.06}, "volume_above_measured_percent": 13.0}, {"method": "PBE", "program": "our DFT code", "values": {"volume": 28.23, "a": 7.68, "b": 11.095, "c": 14.224, "α": 110.74, "β": 107.26, "γ": 90.77}, "minus_measured": {"volume": 3.21, "a": 0.306, "b": 0.643, "c": 0.472, "α": 1.33, "β": 2.0, "γ": -2.98}, "volume_above_measured_percent": 12.8, "vCPU_hours": 0.94, "longest_run": "Our DFT code, PBE relaxation (38 atoms, 12 k-points, 9 steps): 75 s on 16 vCPUs (Intel Xeon)"}, {"method": "PBEsol", "program": "our DFT code", "values": {"volume": 25.24, "a": 7.382, "b": 10.523, "c": 13.733, "α": 109.34, "β": 105.23, "γ": 93.26}, "minus_measured": {"volume": 0.22, "a": 0.008, "b": 0.071, "c": -0.019, "α": -0.07, "β": -0.03, "γ": -0.49}, "volume_above_measured_percent": 0.9, "vCPU_hours": 1.1, "longest_run": "Our DFT code, PBEsol single point with band energies (38 atoms, 12 k-points, bands at 73 k-points): 96 s on 16 vCPUs (Intel Xeon)"}, {"method": "PBEsol", "program": "VASP 6.6.1", "values": {"volume": 25.27, "a": 7.389, "b": 10.525, "c": 13.734, "α": 109.35, "β": 105.27, "γ": 93.17}, "minus_measured": {"volume": 0.25, "a": 0.015, "b": 0.073, "c": -0.018, "α": -0.06, "β": 0.01, "γ": -0.58}, "volume_above_measured_percent": 1.0}, {"method": "revPBE", "program": "our DFT code", "caution": "Some of these results are doubtful; see the notes after them.", "values": {"volume": 32.2}, "minus_measured": {"volume": 7.18}, "volume_above_measured_percent": 28.7, "vCPU_hours": 2.1, "longest_run": "Our DFT code, revPBE relaxation (38 atoms, 45 k-points, 2 steps): 2.1 min on 16 vCPUs (Intel Xeon)"}, {"method": "RPBE", "program": "our DFT code", "caution": "Some of these results are doubtful; see the notes after them.", "values": {"volume": 42.76}, "minus_measured": {"volume": 17.74}, "volume_above_measured_percent": 70.9, "vCPU_hours": 1.8, "longest_run": "Our DFT code, RPBE relaxation (38 atoms, 12 k-points, 24 steps): 4.3 min on 16 vCPUs (Intel Xeon)"}], "GGAs with dispersion forces": [{"method": "BEEF-vdW", "program": "VASP 6.6.1", "values": {"volume": 28.84, "a": 7.758, "b": 11.109, "c": 14.351, "α": 110.56, "β": 107.15, "γ": 91.22}, "minus_measured": {"volume": 3.82, "a": 0.384, "b": 0.657, "c": 0.599, "α": 1.15, "β": 1.89, "γ": -2.53}, "volume_above_measured_percent": 15.3}, {"method": "optB86b-vdW", "program": "VASP 6.6.1", "values": {"volume": 25.57, "a": 7.469, "b": 10.463, "c": 13.817, "α": 109.02, "β": 105.38, "γ": 93.32}, "minus_measured": {"volume": 0.55, "a": 0.095, "b": 0.011, "c": 0.065, "α": -0.39, "β": 0.12, "γ": -0.43}, "volume_above_measured_percent": 2.2}, {"method": "optB88-vdW", "program": "VASP 6.6.1", "values": {"volume": 26.1, "a": 7.523, "b": 10.53, "c": 13.915, "α": 109.09, "β": 105.38, "γ": 93.31}, "minus_measured": {"volume": 1.08, "a": 0.149, "b": 0.078, "c": 0.163, "α": -0.32, "β": 0.12, "γ": -0.44}, "volume_above_measured_percent": 4.3}, {"method": "PBE+D3", "program": "our DFT code", "values": {"volume": 25.47, "a": 7.443, "b": 10.457, "c": 13.827, "α": 109.13, "β": 105.24, "γ": 93.56}, "minus_measured": {"volume": 0.45, "a": 0.069, "b": 0.005, "c": 0.075, "α": -0.28, "β": -0.02, "γ": -0.19}, "volume_above_measured_percent": 1.8, "vCPU_hours": 1.2, "longest_run": "Our DFT code, PBE+D3 relaxation (38 atoms, 54 k-points, 2 steps): 79 s on 16 vCPUs (Intel Xeon)"}, {"method": "rev-vdW-DF2", "program": "VASP 6.6.1", "values": {"volume": 25.77, "a": 7.485, "b": 10.505, "c": 13.85, "α": 109.15, "β": 105.4, "γ": 93.27}, "minus_measured": {"volume": 0.75, "a": 0.111, "b": 0.053, "c": 0.098, "α": -0.26, "β": 0.14, "γ": -0.48}, "volume_above_measured_percent": 3.0}, {"method": "revPBE+D3", "program": "our DFT code", "values": {"volume": 24.99, "a": 7.441, "b": 10.269, "c": 13.787, "α": 108.62, "β": 105.28, "γ": 93.85}, "minus_measured": {"volume": -0.03, "a": 0.067, "b": -0.183, "c": 0.035, "α": -0.79, "β": 0.02, "γ": 0.1}, "volume_above_measured_percent": -0.1, "vCPU_hours": 1.2, "longest_run": "Our DFT code, revPBE+D3 relaxation (38 atoms, 54 k-points, 2 steps): 78 s on 16 vCPUs (Intel Xeon)"}, {"method": "rVV10", "program": "VASP 6.6.1", "values": {"volume": 26.18, "a": 7.536, "b": 10.485, "c": 13.944, "α": 108.75, "β": 104.9, "γ": 93.75}, "minus_measured": {"volume": 1.16, "a": 0.162, "b": 0.033, "c": 0.192, "α": -0.66, "β": -0.36, "γ": 0.0}, "volume_above_measured_percent": 4.7}, {"method": "vdW-DF-cx", "program": "VASP 6.6.1", "values": {"volume": 25.14, "a": 7.422, "b": 10.402, "c": 13.733, "α": 108.91, "β": 105.28, "γ": 93.41}, "minus_measured": {"volume": 0.12, "a": 0.048, "b": -0.05, "c": -0.019, "α": -0.5, "β": 0.02, "γ": -0.34}, "volume_above_measured_percent": 0.5}, {"method": "vdW-DF2", "program": "VASP 6.6.1", "values": {"volume": 29.0, "a": 7.803, "b": 10.951, "c": 14.411, "α": 109.69, "β": 105.76, "γ": 92.91}, "minus_measured": {"volume": 3.98, "a": 0.429, "b": 0.499, "c": 0.659, "α": 0.28, "β": 0.5, "γ": -0.84}, "volume_above_measured_percent": 15.9}, {"method": "vdW-DF3-opt2", "program": "VASP 6.6.1", "values": {"volume": 25.46, "a": 7.458, "b": 10.434, "c": 13.796, "α": 108.95, "β": 105.22, "γ": 93.44}, "minus_measured": {"volume": 0.44, "a": 0.084, "b": -0.018, "c": 0.044, "α": -0.46, "β": -0.04, "γ": -0.31}, "volume_above_measured_percent": 1.7}], "meta-GGAs": [{"method": "LAK", "program": "VASP 6.6.1", "values": {"volume": 27.32, "a": 7.624, "b": 10.776, "c": 14.112, "α": 109.64, "β": 105.51, "γ": 93.37}, "minus_measured": {"volume": 2.3, "a": 0.25, "b": 0.324, "c": 0.36, "α": 0.23, "β": 0.25, "γ": -0.38}, "volume_above_measured_percent": 9.2}, {"method": "MS2", "program": "VASP 6.6.1", "values": {"volume": 26.12, "a": 7.491, "b": 10.677, "c": 13.84, "α": 109.44, "β": 105.81, "γ": 92.79}, "minus_measured": {"volume": 1.1, "a": 0.117, "b": 0.225, "c": 0.088, "α": 0.03, "β": 0.55, "γ": -0.96}, "volume_above_measured_percent": 4.4}, {"method": "revTPSS", "program": "VASP 6.6.1", "values": {"volume": 26.55, "a": 7.557, "b": 10.755, "c": 13.921, "α": 109.8, "β": 106.48, "γ": 92.35}, "minus_measured": {"volume": 1.53, "a": 0.183, "b": 0.303, "c": 0.169, "α": 0.39, "β": 1.22, "γ": -1.4}, "volume_above_measured_percent": 6.1}, {"method": "r²SCAN", "program": "our DFT code", "values": {"volume": 26.19, "a": 7.495, "b": 10.653, "c": 13.912, "α": 109.49, "β": 105.68, "γ": 93.13}, "minus_measured": {"volume": 1.17, "a": 0.121, "b": 0.201, "c": 0.16, "α": 0.08, "β": 0.42, "γ": -0.62}, "volume_above_measured_percent": 4.7, "vCPU_hours": 1.0, "longest_run": "Our DFT code, r²SCAN relaxation (38 atoms, 12 k-points, 9 steps): 58 s on 16 vCPUs (AMD EPYC)"}, {"method": "r²SCAN", "program": "VASP 6.6.1", "values": {"volume": 26.19, "a": 7.495, "b": 10.659, "c": 13.91, "α": 109.53, "β": 105.73, "γ": 93.06}, "minus_measured": {"volume": 1.17, "a": 0.121, "b": 0.207, "c": 0.158, "α": 0.12, "β": 0.47, "γ": -0.69}, "volume_above_measured_percent": 4.7}, {"method": "r²SCAN+D3", "program": "our DFT code", "values": {"volume": 25.3, "a": 7.422, "b": 10.436, "c": 13.779, "α": 108.93, "β": 105.11, "γ": 93.78}, "minus_measured": {"volume": 0.28, "a": 0.048, "b": -0.016, "c": 0.027, "α": -0.48, "β": -0.15, "γ": 0.03}, "volume_above_measured_percent": 1.1, "vCPU_hours": 1.4, "longest_run": "Our DFT code, r²SCAN+D3 relaxation (38 atoms, 54 k-points, 2 steps): 2.2 min on 16 vCPUs (Intel Xeon)"}, {"method": "r²SCAN+D4", "program": "our DFT code", "values": {"volume": 25.51, "a": 7.438, "b": 10.49, "c": 13.809, "α": 109.07, "β": 105.23, "γ": 93.64}, "minus_measured": {"volume": 0.49, "a": 0.064, "b": 0.038, "c": 0.057, "α": -0.34, "β": -0.03, "γ": -0.11}, "volume_above_measured_percent": 2.0, "vCPU_hours": 1.0, "longest_run": "Our DFT code, r²SCAN+D4 single point with band energies (38 atoms, 12 k-points, bands at 29 k-points): 62 s on 16 vCPUs (Intel Xeon)"}, {"method": "r²SCAN+rVV10", "program": "our DFT code", "values": {"volume": 25.11, "a": 7.41, "b": 10.382, "c": 13.747, "α": 108.74, "β": 104.99, "γ": 93.9}, "minus_measured": {"volume": 0.09, "a": 0.036, "b": -0.07, "c": -0.005, "α": -0.67, "β": -0.27, "γ": 0.15}, "volume_above_measured_percent": 0.4, "vCPU_hours": 0.87, "longest_run": "Our DFT code, r²SCAN+rVV10 relaxation (38 atoms, 12 k-points, 8 steps): 43 s on 16 vCPUs (Intel Xeon)"}, {"method": "SCAN", "program": "VASP 6.6.1", "values": {"volume": 25.99, "a": 7.489, "b": 10.658, "c": 13.859, "α": 109.84, "β": 106.05, "γ": 92.74}, "minus_measured": {"volume": 0.97, "a": 0.115, "b": 0.206, "c": 0.107, "α": 0.43, "β": 0.79, "γ": -1.01}, "volume_above_measured_percent": 3.9}], "hybrid functionals": [{"method": "B3LYP", "program": "our DFT code", "caution": "Some of these results are doubtful; see the notes after them.", "values": {"volume": 29.83, "a": 7.823, "b": 11.36, "c": 14.46, "α": 111.17, "β": 107.61, "γ": 89.97}, "minus_measured": {"volume": 4.81, "a": 0.449, "b": 0.908, "c": 0.708, "α": 1.76, "β": 2.35, "γ": -3.78}, "volume_above_measured_percent": 19.2, "vCPU_hours": 3.5, "longest_run": "Our DFT code, B3LYP relaxation (38 atoms, 8 k-points, 10 steps): 2.8 min on 32 vCPUs (AMD EPYC)"}, {"method": "HSE06", "program": "our DFT code", "values": {"volume": 27.35, "a": 7.585, "b": 10.952, "c": 14.102, "α": 110.52, "β": 106.87, "γ": 91.52}, "minus_measured": {"volume": 2.33, "a": 0.211, "b": 0.5, "c": 0.35, "α": 1.11, "β": 1.61, "γ": -2.23}, "volume_above_measured_percent": 9.3, "vCPU_hours": 2.8, "longest_run": "Our DFT code, HSE06 relaxation (38 atoms, 8 k-points, 8 steps): 2.6 min on 32 vCPUs (AMD EPYC)"}, {"method": "HSE06", "program": "VASP 6.6.1", "values": {"volume": 27.44, "a": 7.621, "b": 10.908, "c": 14.108, "α": 110.27, "β": 106.94, "γ": 91.23}, "minus_measured": {"volume": 2.42, "a": 0.247, "b": 0.456, "c": 0.356, "α": 0.86, "β": 1.68, "γ": -2.52}, "volume_above_measured_percent": 9.7}, {"method": "HSE06+D3", "program": "our DFT code", "values": {"volume": 24.65, "a": 7.35, "b": 10.312, "c": 13.709, "α": 108.82, "β": 104.88, "γ": 94.1}, "minus_measured": {"volume": -0.37, "a": -0.024, "b": -0.14, "c": -0.043, "α": -0.59, "β": -0.38, "γ": 0.35}, "volume_above_measured_percent": -1.5, "vCPU_hours": 3.2, "longest_run": "Our DFT code, HSE06+D3 relaxation (38 atoms, 12 k-points, 8 steps): 1.9 min on 32 vCPUs (AMD EPYC)"}, {"method": "HSEsol", "program": "our DFT code", "values": {"volume": 25.31, "a": 7.38, "b": 10.555, "c": 13.76, "α": 109.49, "β": 105.38, "γ": 93.31}, "minus_measured": {"volume": 0.29, "a": 0.006, "b": 0.103, "c": 0.008, "α": 0.08, "β": 0.12, "γ": -0.44}, "volume_above_measured_percent": 1.1, "vCPU_hours": 37, "longest_run": "Our DFT code, HSEsol relaxation (38 atoms, 8 k-points, 11 steps): 63 min on 32 vCPUs (AMD EPYC)"}, {"method": "PBE0", "program": "our DFT code", "values": {"volume": 27.21, "a": 7.573, "b": 10.926, "c": 14.082, "α": 110.43, "β": 106.8, "γ": 91.68}, "minus_measured": {"volume": 2.19, "a": 0.199, "b": 0.474, "c": 0.33, "α": 1.02, "β": 1.54, "γ": -2.07}, "volume_above_measured_percent": 8.8, "vCPU_hours": 4.1, "longest_run": "Our DFT code, PBE0 relaxation (38 atoms, 8 k-points, 9 steps): 4.2 min on 32 vCPUs (AMD EPYC)"}, {"method": "r²SCAN0", "program": "our DFT code", "values": {"volume": 26.04, "a": 7.469, "b": 10.66, "c": 13.899, "α": 109.69, "β": 105.81, "γ": 93.11}, "minus_measured": {"volume": 1.02, "a": 0.095, "b": 0.208, "c": 0.147, "α": 0.28, "β": 0.55, "γ": -0.64}, "volume_above_measured_percent": 4.1, "vCPU_hours": 6.2, "longest_run": "Our DFT code, r²SCAN0 relaxation (38 atoms, 8 k-points, 6 steps): 7.3 min on 32 vCPUs (AMD EPYC)"}, {"method": "r²SCANh", "program": "our DFT code", "values": {"volume": 26.13, "a": 7.484, "b": 10.659, "c": 13.905, "α": 109.58, "β": 105.74, "γ": 93.12}, "minus_measured": {"volume": 1.11, "a": 0.11, "b": 0.207, "c": 0.153, "α": 0.17, "β": 0.48, "γ": -0.63}, "volume_above_measured_percent": 4.4, "vCPU_hours": 2.7, "longest_run": "Our DFT code, r²SCANh relaxation (38 atoms, 8 k-points, 8 steps): 2.5 min on 32 vCPUs (AMD EPYC)"}]}, "without_a_value": [{"methods": ["r²SCAN in ABINIT"], "why": "It gave no result. Our own script stopped ABINIT's run of band energies, because its log had been silent for 30 minutes. But ABINIT logs only the first k-point of such a run, so it was probably still working. That is listed as an error, though the stop was ours."}, {"methods": ["r²SCAN-L in VASP"], "why": "Our set-up doesn't run it."}, {"methods": ["OFR2 in VASP"], "why": "Our set-up doesn't run it."}], "notes_on_the_results": {"notes_on_several_methods": [{"methods": ["BLYP", "revPBE", "RPBE", "B3LYP"], "note": "Its relaxation moved far from the starting structure, so its bonding may differ from the real crystal's."}]}}